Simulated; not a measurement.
{"formula": "CuBr", "space_group": "F-43m", "property": "sound and Debye temperature", "units": {"Debye temperature": "K"}, "notes": ["The starting structure is a measured one from the Crystallography Open Database, with 2 atoms in the primitive cell.", "A method without structure_from relaxed the crystal itself. Its time sums all of its runs on this crystal, with any search of magnetic orders. A method with structure_from starts from that ground state, whose runs its time leaves out, and so does one with relaxed_again_from, which then relaxes the crystal by its own method. Runs on elements and free atoms, which many crystals share, are mostly left out too. Machines differ, so like runs' times can differ severalfold. K-points are counted before symmetry."], "measured": [{"quantity": "Debye temperature", "value": 161, "conditions": "by adiabatic calorimetry, on a single crystal", "source": "Vardeny et al., Physical Review B, 1978"}], "calculated": {"hybrid functionals": [{"method": "B3LYP, from the polycrystal's moduli", "program": "dft", "structure_from": "B3LYP", "calculation": "small strains in a hybrid", "notes": ["The DFT code strained the relaxed crystal in B3LYP. Its stresses are corrected for a coarse k-mesh by runs of r²SCAN."], "values": {"Debye temperature": 184}, "minus_measured": {"Debye temperature": 23}, "vCPU_hours": 0.36, "longest_run": "B3LYP relaxation in a fixed cell for the elastic constants (2 atoms, 6×6×6 k-mesh, 3 steps): 44 s on 16 vCPUs (AMD EPYC)"}, {"method": "HSE06+D3, from the polycrystal's moduli", "program": "dft", "structure_from": "HSE06+D3", "calculation": "small strains in HSE06", "notes": ["The DFT code strained the relaxed crystal in HSE06+D3. Its stresses are corrected for a coarse k-mesh by runs of r²SCAN+rVV10."], "values": {"Debye temperature": 168}, "minus_measured": {"Debye temperature": 7}, "vCPU_hours": 0.58, "longest_run": "HSE06+D3 relaxation in a fixed cell for the elastic constants (2 atoms, 6×6×6 k-mesh, 2 steps): 82 s on 16 vCPUs (Intel Xeon)"}, {"method": "HSE06, from the polycrystal's moduli", "program": "dft", "structure_from": "HSE06", "calculation": "small strains in HSE06", "notes": ["The DFT code strained the relaxed crystal in HSE06. Its stresses are corrected for a coarse k-mesh by runs of r²SCAN."], "values": {"Debye temperature": 178}, "minus_measured": {"Debye temperature": 17}, "vCPU_hours": 0.38, "longest_run": "r²SCAN relaxation in a fixed cell for the elastic constants (2 atoms, 10×10×10 k-mesh, 3 steps): 67 s on 4 vCPUs (Intel Xeon)"}, {"method": "HSEsol, from the polycrystal's moduli", "program": "dft", "structure_from": "HSEsol", "calculation": "small strains in a hybrid", "notes": ["The DFT code strained the relaxed crystal in HSEsol. Its stresses are corrected for a coarse k-mesh by runs of r²SCAN."], "values": {"Debye temperature": 184}, "minus_measured": {"Debye temperature": 23}, "vCPU_hours": 0.36, "longest_run": "r²SCAN relaxation in a fixed cell for the elastic constants (2 atoms, 11×11×11 k-mesh, 3 steps): 48 s on 4 vCPUs (Intel Xeon)"}, {"method": "PBE0, from the polycrystal's moduli", "program": "dft", "structure_from": "PBE0", "calculation": "small strains in a hybrid", "notes": ["The DFT code strained the relaxed crystal in PBE0. Its stresses are corrected for a coarse k-mesh by runs of r²SCAN."], "values": {"Debye temperature": 178}, "minus_measured": {"Debye temperature": 17}, "vCPU_hours": 0.15, "longest_run": "r²SCAN relaxation in a fixed cell for the elastic constants (2 atoms, 10×10×10 k-mesh, 3 steps): 20 s on 4 vCPUs (Intel Xeon)"}, {"method": "r²SCAN0, from the polycrystal's moduli", "program": "dft", "structure_from": "r²SCAN0", "calculation": "small strains in a hybrid", "notes": ["The DFT code strained the relaxed crystal in r²SCAN0. Its stresses are corrected for a coarse k-mesh by runs of r²SCAN."], "values": {"Debye temperature": 173}, "minus_measured": {"Debye temperature": 12}, "vCPU_hours": 0.2, "longest_run": "r²SCAN0 relaxation in a fixed cell for the elastic constants (2 atoms, 6×6×6 k-mesh, 1 step): 20 s on 16 vCPUs (AMD EPYC)"}, {"method": "r²SCANh, from the polycrystal's moduli", "program": "dft", "structure_from": "r²SCANh", "calculation": "small strains in a hybrid", "notes": ["The DFT code strained the relaxed crystal in r²SCANh. Its stresses are corrected for a coarse k-mesh by runs of r²SCAN."], "values": {"Debye temperature": 175}, "minus_measured": {"Debye temperature": 14}, "vCPU_hours": 0.2, "longest_run": "r²SCAN relaxation in a fixed cell for the elastic constants (2 atoms, 10×10×10 k-mesh, 3 steps): 41 s on 4 vCPUs (Intel Xeon)"}]}}